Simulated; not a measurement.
{"formula": "Ag2PdO2", "space_group": "Immm", "property": "cell", "units": {"volume": "Å³ per atom", "a": "Å", "b": "Å", "c": "Å"}, "notes": ["The measured volume is a single paper's, mostly at room temperature, and other papers' can differ from it by 1 or 2%.", "A calculated cell leaves out zero-point and thermal expansion, unless its method names them.", "The starting structure is a measured one from the Crystallography Open Database, with 5 atoms in the primitive cell.", "A method without structure_from relaxed the crystal itself. Its time sums all of its runs on this crystal, with any search of magnetic orders. A method with structure_from starts from that ground state, whose runs its time leaves out, and so does one with relaxed_again_from, which then relaxes the crystal by its own method. Runs on elements and free atoms, which many crystals share, are mostly left out too. Machines differ, so like runs' times can differ severalfold. K-points are counted before symmetry."], "measured": [{"quantity": "volume", "value": 13.56, "conditions": "at an unlisted temperature", "source": "Schreyer and Jansen, Solid State Sciences, 2001; COD 1509691"}, {"quantity": "a", "value": 3.008, "conditions": "at an unlisted temperature", "source": "Schreyer and Jansen, Solid State Sciences, 2001; COD 1509691"}, {"quantity": "b", "value": 4.555, "conditions": "at an unlisted temperature", "source": "Schreyer and Jansen, Solid State Sciences, 2001; COD 1509691"}, {"quantity": "c", "value": 9.898, "conditions": "at an unlisted temperature", "source": "Schreyer and Jansen, Solid State Sciences, 2001; COD 1509691"}], "calculated": {"the local density approximation": [{"method": "LDA", "program": "our DFT code", "values": {"volume": 12.75, "a": 2.941, "b": 4.445, "c": 9.749}, "minus_measured": {"volume": -0.81, "a": -0.067, "b": -0.11, "c": -0.149}, "volume_above_measured_percent": -6.0, "vCPU_hours": 0.12, "longest_run": "Our DFT code, LDA relaxation (5 atoms, 1,536 k-points, 4 steps): 22 s on 4 vCPUs (AMD EPYC)"}], "GGAs": [{"method": "AM05", "program": "VASP 6.6.1", "values": {"volume": 13.42, "a": 2.982, "b": 4.491, "c": 10.021}, "minus_measured": {"volume": -0.14, "a": -0.026, "b": -0.064, "c": 0.123}, "volume_above_measured_percent": -1.0}, {"method": "BLYP", "program": "our DFT code", "values": {"volume": 15.51, "a": 3.12, "b": 4.559, "c": 10.9}, "minus_measured": {"volume": 1.95, "a": 0.112, "b": 0.004, "c": 1.002}, "volume_above_measured_percent": 14.3, "vCPU_hours": 0.18, "longest_run": "Our DFT code, BLYP relaxation (5 atoms, 320 k-points, 16 steps): 41 s on 4 vCPUs (AMD EPYC)"}, {"method": "PBE", "program": "VASP 6.6.1", "values": {"volume": 14.28, "a": 3.045, "b": 4.568, "c": 10.264}, "minus_measured": {"volume": 0.72, "a": 0.037, "b": 0.013, "c": 0.366}, "volume_above_measured_percent": 5.3}, {"method": "PBE", "program": "our DFT code", "values": {"volume": 14.26, "a": 3.044, "b": 4.567, "c": 10.261}, "minus_measured": {"volume": 0.7, "a": 0.036, "b": 0.012, "c": 0.363}, "volume_above_measured_percent": 5.2, "vCPU_hours": 0.16, "longest_run": "Our DFT code, PBE relaxation (5 atoms, 1,296 k-points, 7 steps): 34 s on 4 vCPUs (AMD EPYC)"}, {"method": "PBEsol", "program": "our DFT code", "values": {"volume": 13.3, "a": 2.978, "b": 4.498, "c": 9.926}, "minus_measured": {"volume": -0.26, "a": -0.03, "b": -0.057, "c": 0.028}, "volume_above_measured_percent": -2.0, "vCPU_hours": 0.17, "longest_run": "Our DFT code, PBEsol relaxation (5 atoms, 1,296 k-points, 7 steps): 38 s on 4 vCPUs (AMD EPYC)"}, {"method": "PBEsol", "program": "VASP 6.6.1", "values": {"volume": 13.3, "a": 2.978, "b": 4.5, "c": 9.924}, "minus_measured": {"volume": -0.26, "a": -0.03, "b": -0.055, "c": 0.026}, "volume_above_measured_percent": -1.9}, {"method": "revPBE", "program": "our DFT code", "values": {"volume": 14.9, "a": 3.076, "b": 4.583, "c": 10.568}, "minus_measured": {"volume": 1.34, "a": 0.068, "b": 0.028, "c": 0.67}, "volume_above_measured_percent": 9.9, "vCPU_hours": 0.14, "longest_run": "Our DFT code, revPBE relaxation (5 atoms, 320 k-points, 11 steps): 25 s on 4 vCPUs (AMD EPYC)"}, {"method": "RPBE", "program": "our DFT code", "values": {"volume": 15.2, "a": 3.089, "b": 4.586, "c": 10.73}, "minus_measured": {"volume": 1.64, "a": 0.081, "b": 0.031, "c": 0.832}, "volume_above_measured_percent": 12.1, "vCPU_hours": 0.14, "longest_run": "Our DFT code, RPBE relaxation (5 atoms, 320 k-points, 12 steps): 26 s on 4 vCPUs (AMD EPYC)"}], "GGAs with dispersion forces": [{"method": "BEEF-vdW", "program": "VASP 6.6.1", "values": {"volume": 14.67, "a": 3.078, "b": 4.639, "c": 10.275}, "minus_measured": {"volume": 1.11, "a": 0.07, "b": 0.084, "c": 0.377}, "volume_above_measured_percent": 8.2}, {"method": "optB86b-vdW", "program": "VASP 6.6.1", "values": {"volume": 13.63, "a": 3.005, "b": 4.553, "c": 9.968}, "minus_measured": {"volume": 0.07, "a": -0.003, "b": -0.002, "c": 0.07}, "volume_above_measured_percent": 0.5}, {"method": "optB88-vdW", "program": "VASP 6.6.1", "values": {"volume": 13.95, "a": 3.033, "b": 4.578, "c": 10.049}, "minus_measured": {"volume": 0.39, "a": 0.025, "b": 0.023, "c": 0.151}, "volume_above_measured_percent": 2.9}, {"method": "PBE+D3", "program": "our DFT code", "values": {"volume": 13.58, "a": 2.997, "b": 4.557, "c": 9.947}, "minus_measured": {"volume": 0.02, "a": -0.011, "b": 0.002, "c": 0.049}, "volume_above_measured_percent": 0.2, "vCPU_hours": 0.14, "longest_run": "Our DFT code, PBE+D3 relaxation (5 atoms, 1,296 k-points, 5 steps): 22 s on 4 vCPUs (AMD EPYC)"}, {"method": "rev-vdW-DF2", "program": "VASP 6.6.1", "values": {"volume": 13.72, "a": 3.013, "b": 4.554, "c": 10.002}, "minus_measured": {"volume": 0.16, "a": 0.005, "b": -0.001, "c": 0.104}, "volume_above_measured_percent": 1.2}, {"method": "revPBE+D3", "program": "our DFT code", "values": {"volume": 13.46, "a": 2.981, "b": 4.565, "c": 9.888}, "minus_measured": {"volume": -0.1, "a": -0.027, "b": 0.01, "c": -0.01}, "volume_above_measured_percent": -0.8, "vCPU_hours": 0.09, "longest_run": "Our DFT code, revPBE+D3 relaxation (5 atoms, 320 k-points, 11 steps): 24 s on 4 vCPUs (AMD EPYC)"}, {"method": "rVV10", "program": "VASP 6.6.1", "values": {"volume": 14.27, "a": 3.06, "b": 4.629, "c": 10.076}, "minus_measured": {"volume": 0.71, "a": 0.052, "b": 0.074, "c": 0.178}, "volume_above_measured_percent": 5.2}, {"method": "vdW-DF-cx", "program": "VASP 6.6.1", "values": {"volume": 13.37, "a": 2.982, "b": 4.53, "c": 9.895}, "minus_measured": {"volume": -0.19, "a": -0.026, "b": -0.025, "c": -0.003}, "volume_above_measured_percent": -1.4}, {"method": "vdW-DF2", "program": "VASP 6.6.1", "values": {"volume": 15.6, "a": 3.15, "b": 4.684, "c": 10.572}, "minus_measured": {"volume": 2.04, "a": 0.142, "b": 0.129, "c": 0.674}, "volume_above_measured_percent": 15.0}, {"method": "vdW-DF3-opt2", "program": "VASP 6.6.1", "values": {"volume": 13.63, "a": 3.007, "b": 4.547, "c": 9.973}, "minus_measured": {"volume": 0.07, "a": -0.001, "b": -0.008, "c": 0.075}, "volume_above_measured_percent": 0.5}], "meta-GGAs": [{"method": "LAK", "program": "VASP 6.6.1", "values": {"volume": 14.65, "a": 3.086, "b": 4.623, "c": 10.272}, "minus_measured": {"volume": 1.09, "a": 0.078, "b": 0.068, "c": 0.374}, "volume_above_measured_percent": 8.0}, {"method": "MS2", "program": "VASP 6.6.1", "values": {"volume": 13.44, "a": 2.97, "b": 4.56, "c": 9.924}, "minus_measured": {"volume": -0.12, "a": -0.038, "b": 0.005, "c": 0.026}, "volume_above_measured_percent": -0.9}, {"method": "revTPSS", "program": "VASP 6.6.1", "values": {"volume": 13.32, "a": 2.966, "b": 4.549, "c": 9.875}, "minus_measured": {"volume": -0.24, "a": -0.042, "b": -0.006, "c": -0.023}, "volume_above_measured_percent": -1.7}, {"method": "r²SCAN", "program": "our DFT code", "values": {"volume": 13.62, "a": 3.01, "b": 4.554, "c": 9.938}, "minus_measured": {"volume": 0.06, "a": 0.002, "b": -0.001, "c": 0.04}, "volume_above_measured_percent": 0.5, "vCPU_hours": 0.12, "longest_run": "Our DFT code, r²SCAN relaxation (5 atoms, 512 k-points, 2 steps): 25 s on 4 vCPUs (AMD EPYC)"}, {"method": "r²SCAN", "program": "VASP 6.6.1", "values": {"volume": 13.64, "a": 3.012, "b": 4.552, "c": 9.948}, "minus_measured": {"volume": 0.08, "a": 0.004, "b": -0.003, "c": 0.05}, "volume_above_measured_percent": 0.6}, {"method": "r²SCAN", "program": "ABINIT 10.8.3", "values": {"volume": 13.65, "a": 3.014, "b": 4.552, "c": 9.951}, "minus_measured": {"volume": 0.09, "a": 0.006, "b": -0.003, "c": 0.053}, "volume_above_measured_percent": 0.7}, {"method": "r²SCAN+D3", "program": "our DFT code", "values": {"volume": 13.35, "a": 2.991, "b": 4.545, "c": 9.825}, "minus_measured": {"volume": -0.21, "a": -0.017, "b": -0.01, "c": -0.073}, "volume_above_measured_percent": -1.5, "vCPU_hours": 0.082, "longest_run": "Our DFT code, r²SCAN+D3 relaxation (5 atoms, 320 k-points, 10 steps): 31 s on 4 vCPUs (AMD EPYC)"}, {"method": "r²SCAN+D4", "program": "our DFT code", "values": {"volume": 13.42, "a": 2.996, "b": 4.546, "c": 9.856}, "minus_measured": {"volume": -0.14, "a": -0.012, "b": -0.009, "c": -0.042}, "volume_above_measured_percent": -1.0, "vCPU_hours": 0.082, "longest_run": "Our DFT code, r²SCAN+D4 relaxation (5 atoms, 320 k-points, 10 steps): 31 s on 4 vCPUs (AMD EPYC)"}, {"method": "r²SCAN+rVV10", "program": "our DFT code", "values": {"volume": 13.35, "a": 2.99, "b": 4.546, "c": 9.823}, "minus_measured": {"volume": -0.21, "a": -0.018, "b": -0.009, "c": -0.075}, "volume_above_measured_percent": -1.5, "vCPU_hours": 0.13, "longest_run": "Our DFT code, r²SCAN+rVV10 relaxation (5 atoms, 320 k-points, 10 steps): 46 s on 4 vCPUs (AMD EPYC)"}, {"method": "SCAN", "program": "VASP 6.6.1", "values": {"volume": 13.55, "a": 3.001, "b": 4.546, "c": 9.934}, "minus_measured": {"volume": -0.01, "a": -0.007, "b": -0.009, "c": 0.036}, "volume_above_measured_percent": -0.1}], "hybrid functionals": [{"method": "B3LYP", "program": "our DFT code", "values": {"volume": 15.07, "a": 3.083, "b": 4.467, "c": 10.944}, "minus_measured": {"volume": 1.51, "a": 0.075, "b": -0.088, "c": 1.046}, "volume_above_measured_percent": 11.1, "vCPU_hours": 4.1, "longest_run": "Our DFT code, B3LYP relaxation (5 atoms, 256 k-points, 14 steps): 7.3 min on 16 vCPUs (Intel Xeon)"}, {"method": "HSE06", "program": "our DFT code", "values": {"volume": 13.97, "a": 3.022, "b": 4.504, "c": 10.264}, "minus_measured": {"volume": 0.41, "a": 0.014, "b": -0.051, "c": 0.366}, "volume_above_measured_percent": 3.0, "vCPU_hours": 3.2, "longest_run": "Our DFT code, HSE06 relaxation (5 atoms, 256 k-points, 8 steps): 6.5 min on 16 vCPUs (Intel Xeon)"}, {"method": "HSE06", "program": "VASP 6.6.1", "values": {"volume": 13.98, "a": 3.021, "b": 4.508, "c": 10.261}, "minus_measured": {"volume": 0.42, "a": 0.013, "b": -0.047, "c": 0.363}, "volume_above_measured_percent": 3.1}, {"method": "HSE06+D3", "program": "our DFT code", "values": {"volume": 13.19, "a": 2.972, "b": 4.504, "c": 9.848}, "minus_measured": {"volume": -0.37, "a": -0.036, "b": -0.051, "c": -0.05}, "volume_above_measured_percent": -2.8, "vCPU_hours": 1.2, "longest_run": "Our DFT code, HSE06+D3 relaxation (5 atoms, 135 k-points, 7 steps): 74 s on 16 vCPUs (AMD EPYC)"}, {"method": "HSEsol", "program": "our DFT code", "values": {"volume": 13.29, "a": 2.982, "b": 4.47, "c": 9.973}, "minus_measured": {"volume": -0.27, "a": -0.026, "b": -0.085, "c": 0.075}, "volume_above_measured_percent": -2.0, "vCPU_hours": 1.1, "longest_run": "Our DFT code, HSEsol relaxation (5 atoms, 135 k-points, 8 steps): 95 s on 16 vCPUs (AMD EPYC)"}, {"method": "PBE0", "program": "our DFT code", "values": {"volume": 13.95, "a": 3.022, "b": 4.507, "c": 10.243}, "minus_measured": {"volume": 0.39, "a": 0.014, "b": -0.048, "c": 0.345}, "volume_above_measured_percent": 2.9, "vCPU_hours": 2.1, "longest_run": "Our DFT code, PBE0 relaxation (5 atoms, 256 k-points, 8 steps): 2.9 min on 16 vCPUs (AMD EPYC)"}, {"method": "r²SCAN0", "program": "our DFT code", "values": {"volume": 13.59, "a": 3.004, "b": 4.514, "c": 10.019}, "minus_measured": {"volume": 0.03, "a": -0.004, "b": -0.041, "c": 0.121}, "volume_above_measured_percent": 0.2, "vCPU_hours": 1.4, "longest_run": "Our DFT code, r²SCAN0 relaxation (5 atoms, 135 k-points, 8 steps): 99 s on 16 vCPUs (AMD EPYC)"}, {"method": "r²SCANh", "program": "our DFT code", "values": {"volume": 13.61, "a": 3.008, "b": 4.538, "c": 9.971}, "minus_measured": {"volume": 0.05, "a": 0.0, "b": -0.017, "c": 0.073}, "volume_above_measured_percent": 0.3, "vCPU_hours": 1.2, "longest_run": "Our DFT code, r²SCANh relaxation (5 atoms, 135 k-points, 7 steps): 63 s on 16 vCPUs (AMD EPYC)"}]}, "without_a_value": [{"methods": ["r²SCAN-L in VASP"], "why": "Our set-up doesn't run it."}, {"methods": ["OFR2 in VASP"], "why": "Our set-up doesn't run it."}]}